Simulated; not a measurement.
{"formula": "NaYbS2", "space_group": "R-3m", "property": "magnetic order and moments", "units": {}, "notes": ["The measured volume is a single paper's, mostly at room temperature, and other papers' can differ from it by 1 or 2%.", "The starting structure is a measured one from the Crystallography Open Database, with 4 atoms in the primitive cell.", "Each ground state has the lowest of a few collinear magnetic orders, which needn't be the real crystal's.", "A method without structure_from relaxed the crystal itself. Its time sums all of its runs on this crystal, with any search of magnetic orders. A method with structure_from starts from that ground state, whose runs its time leaves out, and so does one with relaxed_again_from, which then relaxes the crystal by its own method. Runs on elements and free atoms, which many crystals share, are mostly left out too. Machines differ, so like runs' times can differ severalfold. K-points are counted before symmetry."], "notes_on_several_methods": [{"methods": ["LDA, among collinear orders", "AM05, among collinear orders", "BLYP, among collinear orders", "PBE, among collinear orders", "PBEsol, among collinear orders", "revPBE, among collinear orders", "RPBE, among collinear orders", "BEEF-vdW, among collinear orders", "optB86b-vdW, among collinear orders", "optB88-vdW, among collinear orders", "PBE+D3, among collinear orders", "rev-vdW-DF2, among collinear orders", "revPBE+D3, among collinear orders", "rVV10, among collinear orders", "vdW-DF-cx, among collinear orders", "vdW-DF2, among collinear orders", "vdW-DF3-opt2, among collinear orders", "LAK, among collinear orders", "MS2, among collinear orders", "revTPSS, among collinear orders", "r²SCAN+D3, among collinear orders", "r²SCAN+D4, among collinear orders", "r²SCAN+rVV10, among collinear orders", "r²SCAN, among collinear orders in our DFT code", "r²SCAN, among collinear orders in VASP 6.6.1"], "note": "The ground state's runs didn't search the filling of the open d or f shell, so a state of lower energy, perhaps with a gap, may have been missed."}], "measured": [{"quantity": "magnetic order", "value": "none", "conditions": "down to 0.05 K, by muon spin relaxation, on a powder", "source": "Sarkar et al., arXiv:1911.08036, 2019"}], "calculated": {"the local density approximation": [{"method": "LDA, among collinear orders", "program": "our DFT code", "qualified_as": {"magnetic order": "undecided"}, "values": {"magnetic order": "antiferromagnetic"}, "volume_above_measured_percent": -5.3, "vCPU_hours": 1.3, "longest_run": "Our DFT code, LDA relaxation (4 atoms, 500 k-points, spin-polarised, 7 steps): 1.8 min on 4 vCPUs (Intel Xeon)"}], "GGAs": [{"method": "AM05, among collinear orders", "program": "VASP 6.6.1", "qualified_as": {"magnetic order": "undecided"}, "values": {"magnetic order": "antiferromagnetic"}, "volume_above_measured_percent": 0.9}, {"method": "BLYP, among collinear orders", "program": "our DFT code", "qualified_as": {"magnetic order": "undecided"}, "values": {"magnetic order": "antiferromagnetic"}, "volume_above_measured_percent": 9.2, "vCPU_hours": 0.75, "longest_run": "Our DFT code, BLYP relaxation (4 atoms, 500 k-points, spin-polarised, 6 steps): 61 s on 4 vCPUs (AMD EPYC)"}, {"method": "PBE, among collinear orders", "program": "VASP 6.6.1", "qualified_as": {"magnetic order": "undecided"}, "values": {"magnetic order": "antiferromagnetic"}, "volume_above_measured_percent": 4.1}, {"method": "PBE, among collinear orders", "program": "our DFT code", "qualified_as": {"magnetic order": "undecided"}, "values": {"magnetic order": "antiferromagnetic"}, "volume_above_measured_percent": 4.0, "vCPU_hours": 0.75, "longest_run": "Our DFT code, PBE relaxation (4 atoms, 500 k-points, spin-polarised, 6 steps): 1.7 min on 4 vCPUs (Intel Xeon)"}, {"method": "PBEsol, among collinear orders", "program": "our DFT code", "qualified_as": {"magnetic order": "undecided"}, "values": {"magnetic order": "antiferromagnetic"}, "volume_above_measured_percent": -0.9, "vCPU_hours": 1.1, "longest_run": "Our DFT code, PBEsol relaxation (4 atoms, 500 k-points, spin-polarised, 6 steps): 1.7 min on 4 vCPUs (Intel Xeon)"}, {"method": "PBEsol, among collinear orders", "program": "VASP 6.6.1", "qualified_as": {"magnetic order": "undecided"}, "values": {"magnetic order": "antiferromagnetic"}, "volume_above_measured_percent": -0.8}, {"method": "revPBE, among collinear orders", "program": "our DFT code", "qualified_as": {"magnetic order": "undecided"}, "values": {"magnetic order": "antiferromagnetic"}, "volume_above_measured_percent": 7.9, "vCPU_hours": 0.87, "longest_run": "Our DFT code, revPBE single point (8 atoms, 196 k-points, spin-polarised, light settings): 76 s on 4 vCPUs (Intel Xeon)"}, {"method": "RPBE, among collinear orders", "program": "our DFT code", "qualified_as": {"magnetic order": "undecided"}, "values": {"magnetic order": "antiferromagnetic"}, "volume_above_measured_percent": 9.0, "vCPU_hours": 1.0, "longest_run": "Our DFT code, RPBE relaxation (4 atoms, 500 k-points, spin-polarised, 6 steps): 1.7 min on 4 vCPUs (Intel Xeon)"}], "GGAs with dispersion forces": [{"method": "BEEF-vdW, among collinear orders", "program": "VASP 6.6.1", "qualified_as": {"magnetic order": "undecided"}, "values": {"magnetic order": "antiferromagnetic"}, "volume_above_measured_percent": 5.7}, {"method": "optB86b-vdW, among collinear orders", "program": "VASP 6.6.1", "qualified_as": {"magnetic order": "undecided"}, "values": {"magnetic order": "antiferromagnetic"}, "volume_above_measured_percent": 0.7}, {"method": "optB88-vdW, among collinear orders", "program": "VASP 6.6.1", "qualified_as": {"magnetic order": "undecided"}, "values": {"magnetic order": "antiferromagnetic"}, "volume_above_measured_percent": 1.9}, {"method": "PBE+D3, among collinear orders", "program": "our DFT code", "qualified_as": {"magnetic order": "undecided"}, "values": {"magnetic order": "antiferromagnetic"}, "volume_above_measured_percent": -1.6, "vCPU_hours": 1.1, "longest_run": "Our DFT code, PBE+D3 single point (8 atoms, 196 k-points, spin-polarised, light settings): 70 s on 4 vCPUs (Intel Xeon)"}, {"method": "rev-vdW-DF2, among collinear orders", "program": "VASP 6.6.1", "qualified_as": {"magnetic order": "undecided"}, "values": {"magnetic order": "antiferromagnetic"}, "volume_above_measured_percent": 1.0}, {"method": "revPBE+D3, among collinear orders", "program": "our DFT code", "qualified_as": {"magnetic order": "undecided"}, "values": {"magnetic order": "antiferromagnetic"}, "volume_above_measured_percent": -2.9, "vCPU_hours": 1.3, "longest_run": "Our DFT code, revPBE+D3 single point (8 atoms, 100 k-points, spin-polarised, light settings): 74 s on 4 vCPUs (Intel Xeon)"}, {"method": "rVV10, among collinear orders", "program": "VASP 6.6.1", "qualified_as": {"magnetic order": "undecided"}, "values": {"magnetic order": "ferromagnetic"}, "volume_above_measured_percent": 3.0}, {"method": "vdW-DF-cx, among collinear orders", "program": "VASP 6.6.1", "qualified_as": {"magnetic order": "undecided"}, "values": {"magnetic order": "antiferromagnetic"}, "volume_above_measured_percent": 0.5}, {"method": "vdW-DF2, among collinear orders", "program": "VASP 6.6.1", "qualified_as": {"magnetic order": "undecided"}, "values": {"magnetic order": "ferromagnetic"}, "volume_above_measured_percent": 8.9}, {"method": "vdW-DF3-opt2, among collinear orders", "program": "VASP 6.6.1", "qualified_as": {"magnetic order": "undecided"}, "values": {"magnetic order": "antiferromagnetic"}, "volume_above_measured_percent": 0.2}], "meta-GGAs": [{"method": "LAK, among collinear orders", "program": "VASP 6.6.1", "qualified_as": {"magnetic order": "undecided"}, "caution": "Some of these results are doubtful; see the notes after them.", "values": {"magnetic order": "antiferromagnetic"}, "volume_above_measured_percent": 2.4, "notes_on_the_results": {"notes": ["The order that is lowest in the list has no final run to set against this one, so the pattern of the opposed spins is in doubt.", "In our runs on such 4f spins, the parallel order and the best opposed one mostly lie within a few meV, so a difference this large probably comes from another filling of the 4f orbitals. It isn't counted as a coupling of the spins, and the order is in doubt."]}}, {"method": "MS2, among collinear orders", "program": "VASP 6.6.1", "notes": ["In our tests on magnetic metals, MS2's runs in VASP on one structure settled in states up to 0.17 eV per atom apart."], "caution": "Some of these results are doubtful; see the notes after them.", "values": {"magnetic order": "antiferromagnetic"}, "volume_above_measured_percent": 0.5, "notes_on_the_results": {"notes": ["The order that is lowest in the list has no final run to set against this one, so the pattern of the opposed spins is in doubt."]}}, {"method": "revTPSS, among collinear orders", "program": "VASP 6.6.1", "qualified_as": {"magnetic order": "undecided"}, "values": {"magnetic order": "ferromagnetic"}, "volume_above_measured_percent": 2.0}, {"method": "r²SCAN+D3, among collinear orders", "program": "our DFT code", "values": {"magnetic order": "antiferromagnetic"}, "volume_above_measured_percent": -1.0, "vCPU_hours": 5.3, "longest_run": "Our DFT code, r²SCAN+D3 relaxation (16 atoms, 784 k-points, spin-polarised, 4 steps): 4.5 min on 16 vCPUs (AMD EPYC)"}, {"method": "r²SCAN+D4, among collinear orders", "program": "our DFT code", "values": {"magnetic order": "antiferromagnetic"}, "volume_above_measured_percent": 0.2, "vCPU_hours": 7.4, "longest_run": "Our DFT code, r²SCAN+D4 single point (16 atoms, 784 k-points, spin-polarised): 7.5 min on 16 vCPUs (Intel Xeon)"}, {"method": "r²SCAN+rVV10, among collinear orders", "program": "our DFT code", "values": {"magnetic order": "antiferromagnetic"}, "volume_above_measured_percent": -0.3, "vCPU_hours": 3.4, "H100_GPU_hours": 0.037, "longest_run": "Our DFT code, r²SCAN+rVV10 single point with density of states (8 atoms, 135 k-points, 1,080-point k-mesh for the density of states, spin-polarised): 3.3 min on 4 vCPUs (Intel Xeon Platinum 8259CL)"}, {"method": "r²SCAN, among collinear orders", "program": "our DFT code", "values": {"magnetic order": "antiferromagnetic"}, "volume_above_measured_percent": 1.5, "vCPU_hours": 6.3, "longest_run": "Our DFT code, r²SCAN relaxation (16 atoms, 784 k-points, spin-polarised, 4 steps): 6.7 min on 16 vCPUs (AMD EPYC)"}, {"method": "r²SCAN, among collinear orders", "program": "VASP 6.6.1", "values": {"magnetic order": "antiferromagnetic"}, "volume_above_measured_percent": 0.9}], "hybrid functionals": [{"method": "B3LYP, among a few collinear orders from r²SCAN's search", "program": "our DFT code", "values": {"magnetic order": "antiferromagnetic"}, "volume_above_measured_percent": 5.2, "vCPU_hours": 40, "longest_run": "Our DFT code, B3LYP relaxation (16 atoms, 64 k-points, spin-polarised, 6 steps): 29 min on 32 vCPUs (AMD EPYC)"}, {"method": "HSE06+D3, among a few collinear orders from r²SCAN's search", "program": "our DFT code", "values": {"magnetic order": "antiferromagnetic"}, "volume_above_measured_percent": -4.6, "vCPU_hours": 14, "H100_GPU_hours": 0.037, "longest_run": "Our DFT code, HSE06+D3 relaxation (8 atoms, 128 k-points, spin-polarised, 5 steps): 14 min on 16 vCPUs (AMD EPYC)"}, {"method": "HSE06, among a few collinear orders from r²SCAN's search", "program": "our DFT code", "values": {"magnetic order": "antiferromagnetic"}, "volume_above_measured_percent": 1.6, "vCPU_hours": 39, "longest_run": "Our DFT code, HSE06 single point with band energies (16 atoms, 48 k-points, bands at 4 k-points, spin-polarised): 36 min on 16 vCPUs (Intel Xeon)"}, {"method": "HSEsol, among a few collinear orders from r²SCAN's search", "program": "our DFT code", "values": {"magnetic order": "antiferromagnetic"}, "volume_above_measured_percent": -1.2, "vCPU_hours": 35, "longest_run": "Our DFT code, HSEsol relaxation (16 atoms, 64 k-points, spin-polarised, 5 steps): 27 min on 32 vCPUs (Intel Xeon)"}, {"method": "PBE0, among a few collinear orders from r²SCAN's search", "program": "our DFT code", "values": {"magnetic order": "antiferromagnetic"}, "volume_above_measured_percent": 1.5, "vCPU_hours": 55, "longest_run": "Our DFT code, PBE0 relaxation (16 atoms, 64 k-points, spin-polarised, 5 steps): 47 min on 32 vCPUs (AMD EPYC)"}, {"method": "r²SCAN0, among a few collinear orders from r²SCAN's search", "program": "our DFT code", "qualified_as": {"magnetic order": "undecided"}, "values": {"magnetic order": "antiferromagnetic"}, "volume_above_measured_percent": 0.5, "vCPU_hours": 59, "longest_run": "Our DFT code, r²SCAN0 single point (16 atoms, 64 k-points, spin-polarised): 40 min on 32 vCPUs (Intel Xeon)"}, {"method": "r²SCANh, among a few collinear orders from r²SCAN's search", "program": "our DFT code", "values": {"magnetic order": "antiferromagnetic"}, "volume_above_measured_percent": 0.8, "vCPU_hours": 43, "longest_run": "Our DFT code, r²SCANh relaxation (16 atoms, 64 k-points, spin-polarised, 4 steps): 28 min on 32 vCPUs (Intel Xeon)"}]}, "without_a_value": [{"methods": ["SCAN in VASP"], "why": "It gave no result. It was stopped before it finished."}, {"methods": ["r²SCAN-L in VASP", "OFR2 in VASP"], "why": "It gave no result. The electrons did not reach self-consistency."}]}